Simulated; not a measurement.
{"formula": "CoF2", "space_group": "P4_2/mnm", "property": "cell", "units": {"volume": "Å³ per atom", "a": "Å", "c": "Å"}, "notes": ["The measured volume is a single paper's, mostly at room temperature, and other papers' can differ from it by 1 or 2%.", "A calculated cell leaves out zero-point and thermal expansion, unless its method names them.", "The starting structure is a measured one from the Crystallography Open Database, with 6 atoms in the primitive cell.", "The ground states with a U are in r²SCAN+U (U = 2.3 eV on Co) and PBE+U (U = 3.32 eV on Co).", "Each ground state has the lowest of a few collinear magnetic orders, which needn't be the real crystal's.", "A method without structure_from relaxed the crystal itself. Its time sums all of its runs on this crystal, with any search of magnetic orders. A method with structure_from starts from that ground state, whose runs its time leaves out, and so does one with relaxed_again_from, which then relaxes the crystal by its own method. Runs on elements and free atoms, which many crystals share, are mostly left out too. Machines differ, so like runs' times can differ severalfold. K-points are counted before symmetry."], "caution": "Some of these results are doubtful; see the notes after them.", "measured": [{"quantity": "volume", "value": 11.68, "conditions": "at 293 K", "source": "O'Toole and Streltsov, Acta Crystallographica B, 2001; COD 2103614"}, {"quantity": "a", "value": 4.696, "conditions": "at 293 K", "source": "O'Toole and Streltsov, Acta Crystallographica B, 2001; COD 2103614"}, {"quantity": "c", "value": 3.179, "conditions": "at 293 K", "source": "O'Toole and Streltsov, Acta Crystallographica B, 2001; COD 2103614"}], "calculated": {"learned potentials": [{"method": "PET-OMATPES (a learned potential that was trained on r²SCAN), at its own relaxed structure and not DFT's", "program": "UPET 0.3.1; MACE 0.3.16; ASE 3.30", "calculation": "a look by learned potentials", "values": {"volume": 11.46}, "minus_measured": {"volume": -0.22}, "vCPU_hours": 0.31, "longest_run": "The learned potentials MACE-MPA-0, PET-MAD, PET-OMat and PET-OMATPES, relaxation in each (14 atoms): 58 s on 4 vCPUs (AMD EPYC)"}], "the local density approximation": [{"method": "LDA", "program": "our DFT code", "notes": ["The ground state's runs didn't search the filling of the open d or f shell, so a state of lower energy, perhaps with a gap, may have been missed."], "values": {"volume": 10.59, "a": 4.773, "c": 2.789}, "minus_measured": {"volume": -1.09, "a": 0.077, "c": -0.39}, "volume_above_measured_percent": -9.3, "magnetic_order": "antiferromagnetic", "vCPU_hours": 1.7, "longest_run": "Our DFT code, LDA relaxation (24 atoms, 150 k-points, spin-polarised, 9 steps): 3.1 min on 16 vCPUs (AMD EPYC)"}], "GGAs": [{"method": "AM05", "program": "VASP 6.6.1", "notes": ["The ground state's runs didn't search the filling of the open d or f shell, so a state of lower energy, perhaps with a gap, may have been missed."], "values": {"volume": 11.39, "a": 4.668, "c": 3.135}, "minus_measured": {"volume": -0.29, "a": -0.028, "c": -0.044}, "volume_above_measured_percent": -2.5, "magnetic_order": "ferromagnetic, undecided"}, {"method": "BLYP", "program": "our DFT code", "values": {"volume": 12.36, "a": 4.782, "c": 3.242}, "minus_measured": {"volume": 0.68, "a": 0.086, "c": 0.063}, "volume_above_measured_percent": 5.8, "magnetic_order": "antiferromagnetic", "vCPU_hours": 0.2, "longest_run": "Our DFT code, BLYP relaxation (6 atoms, 504 k-points, spin-polarised, 5 steps): 29 s on 4 vCPUs (AMD EPYC)"}, {"method": "PBE", "program": "VASP 6.6.1", "values": {"volume": 12.02, "a": 4.737, "c": 3.214}, "minus_measured": {"volume": 0.34, "a": 0.041, "c": 0.035}, "volume_above_measured_percent": 2.9, "magnetic_order": "antiferromagnetic"}, {"method": "PBE", "program": "our DFT code", "values": {"volume": 12.01, "a": 4.736, "c": 3.213}, "minus_measured": {"volume": 0.33, "a": 0.04, "c": 0.034}, "volume_above_measured_percent": 2.8, "magnetic_order": "antiferromagnetic", "vCPU_hours": 0.37, "longest_run": "Our DFT code, PBE relaxation (12 atoms, 5×5×5 k-mesh, spin-polarised, 7 steps): 44 s on 4 vCPUs (AMD EPYC)"}, {"method": "PBEsol", "program": "our DFT code", "values": {"volume": 11.34, "a": 4.621, "c": 3.186}, "minus_measured": {"volume": -0.34, "a": -0.075, "c": 0.007}, "volume_above_measured_percent": -3.0, "magnetic_order": "antiferromagnetic", "vCPU_hours": 1.6, "longest_run": "Our DFT code, PBEsol single point with band energies (12 atoms, 720 k-points, bands at 15 k-points, spin-polarised): 77 s on 16 vCPUs (Intel Xeon)"}, {"method": "PBEsol", "program": "VASP 6.6.1", "values": {"volume": 11.36, "a": 4.623, "c": 3.189}, "minus_measured": {"volume": -0.32, "a": -0.073, "c": 0.01}, "volume_above_measured_percent": -2.8, "magnetic_order": "antiferromagnetic"}, {"method": "revPBE", "program": "our DFT code", "values": {"volume": 12.49, "a": 4.809, "c": 3.24}, "minus_measured": {"volume": 0.81, "a": 0.113, "c": 0.061}, "volume_above_measured_percent": 6.9, "magnetic_order": "antiferromagnetic", "vCPU_hours": 0.21, "longest_run": "Our DFT code, revPBE relaxation (6 atoms, 504 k-points, spin-polarised, 5 steps): 25 s on 4 vCPUs (AMD EPYC)"}, {"method": "RPBE", "program": "our DFT code", "values": {"volume": 12.65, "a": 4.832, "c": 3.251}, "minus_measured": {"volume": 0.97, "a": 0.136, "c": 0.072}, "volume_above_measured_percent": 8.3, "magnetic_order": "antiferromagnetic", "vCPU_hours": 0.27, "longest_run": "Our DFT code, RPBE single point (24 atoms, 36 k-points, spin-polarised, light settings): 34 s on 4 vCPUs (AMD EPYC)"}, {"method": "PBEsol, at 300 K with vibrations, on the crystal relaxed again in that", "program": "Our DFT code; the learned potential PET-OMat", "relaxed_again_from": "r²SCAN+U", "calculation": "quasi-harmonic phonons", "magnetic_order_of_its_ground_state": "antiferromagnetic", "notes": ["Learned potentials only chose its wavevectors and screened its stability."], "values": {"volume": 11.51}, "details": {"volume": "and 11.37 without them"}, "minus_measured": {"volume": -0.17}, "vCPU_hours": 51, "longest_run": "Our DFT code, PBEsol single point, with its SCF unconverged (36 atoms, 96 k-points, spin-polarised): 12 min on 16 vCPUs (Intel Xeon)"}], "GGAs with dispersion forces": [{"method": "BEEF-vdW", "program": "VASP 6.6.1", "values": {"volume": 12.43, "a": 4.793, "c": 3.246}, "minus_measured": {"volume": 0.75, "a": 0.097, "c": 0.067}, "volume_above_measured_percent": 6.4, "magnetic_order": "antiferromagnetic"}, {"method": "optB86b-vdW", "program": "VASP 6.6.1", "values": {"volume": 11.65, "a": 4.675, "c": 3.198}, "minus_measured": {"volume": -0.03, "a": -0.021, "c": 0.019}, "volume_above_measured_percent": -0.3, "magnetic_order": "antiferromagnetic"}, {"method": "optB88-vdW", "program": "VASP 6.6.1", "values": {"volume": 11.75, "a": 4.687, "c": 3.209}, "minus_measured": {"volume": 0.07, "a": -0.009, "c": 0.03}, "volume_above_measured_percent": 0.5, "magnetic_order": "antiferromagnetic"}, {"method": "PBE+D3", "program": "our DFT code", "caution": "Some of these results are doubtful; see the notes after them.", "values": {"volume": 11.8, "a": 4.701, "c": 3.205}, "minus_measured": {"volume": 0.12, "a": 0.005, "c": 0.026}, "volume_above_measured_percent": 1.0, "magnetic_order": "antiferromagnetic", "vCPU_hours": 0.34, "longest_run": "Our DFT code, PBE+D3 relaxation (12 atoms, 5×5×5 k-mesh, spin-polarised, 7 steps): 46 s on 4 vCPUs (AMD EPYC)"}, {"method": "rev-vdW-DF2", "program": "VASP 6.6.1", "values": {"volume": 11.69, "a": 4.68, "c": 3.202}, "minus_measured": {"volume": 0.01, "a": -0.016, "c": 0.023}, "volume_above_measured_percent": 0.0, "magnetic_order": "antiferromagnetic"}, {"method": "revPBE+D3", "program": "our DFT code", "caution": "Some of these results are doubtful; see the notes after them.", "values": {"volume": 12.03, "a": 4.731, "c": 3.225}, "minus_measured": {"volume": 0.35, "a": 0.035, "c": 0.046}, "volume_above_measured_percent": 3.0, "magnetic_order": "antiferromagnetic", "vCPU_hours": 0.23, "longest_run": "Our DFT code, revPBE+D3 relaxation (6 atoms, 504 k-points, spin-polarised, 5 steps): 28 s on 4 vCPUs (AMD EPYC)"}, {"method": "rVV10", "program": "VASP 6.6.1", "values": {"volume": 11.92, "a": 4.705, "c": 3.232}, "minus_measured": {"volume": 0.24, "a": 0.009, "c": 0.053}, "volume_above_measured_percent": 2.1, "magnetic_order": "antiferromagnetic"}, {"method": "vdW-DF-cx", "program": "VASP 6.6.1", "values": {"volume": 11.54, "a": 4.646, "c": 3.207}, "minus_measured": {"volume": -0.14, "a": -0.05, "c": 0.028}, "volume_above_measured_percent": -1.3, "magnetic_order": "antiferromagnetic"}, {"method": "vdW-DF2", "program": "VASP 6.6.1", "values": {"volume": 12.5, "a": 4.781, "c": 3.28}, "minus_measured": {"volume": 0.82, "a": 0.085, "c": 0.101}, "volume_above_measured_percent": 7.0, "magnetic_order": "antiferromagnetic"}, {"method": "vdW-DF3-opt2", "program": "VASP 6.6.1", "values": {"volume": 11.58, "a": 4.644, "c": 3.221}, "minus_measured": {"volume": -0.1, "a": -0.052, "c": 0.042}, "volume_above_measured_percent": -0.9, "magnetic_order": "antiferromagnetic"}], "meta-GGAs": [{"method": "LAK", "program": "VASP 6.6.1", "values": {"volume": 11.85, "a": 4.697, "c": 3.222}, "minus_measured": {"volume": 0.17, "a": 0.001, "c": 0.043}, "volume_above_measured_percent": 1.4, "magnetic_order": "antiferromagnetic"}, {"method": "MS2", "program": "VASP 6.6.1", "values": {"volume": 11.66, "a": 4.679, "c": 3.195}, "minus_measured": {"volume": -0.02, "a": -0.017, "c": 0.016}, "volume_above_measured_percent": -0.2, "magnetic_order": "antiferromagnetic"}, {"method": "revTPSS", "program": "VASP 6.6.1", "values": {"volume": 11.77, "a": 4.699, "c": 3.197}, "minus_measured": {"volume": 0.09, "a": 0.003, "c": 0.018}, "volume_above_measured_percent": 0.7, "magnetic_order": "antiferromagnetic"}, {"method": "r²SCAN", "program": "our DFT code", "values": {"volume": 11.54, "a": 4.663, "c": 3.185}, "minus_measured": {"volume": -0.14, "a": -0.033, "c": 0.006}, "volume_above_measured_percent": -1.2, "magnetic_order": "antiferromagnetic", "vCPU_hours": 0.4, "longest_run": "Our DFT code, r²SCAN relaxation (6 atoms, 175 k-points, spin-polarised, 5 steps): 49 s on 4 vCPUs (Intel Xeon)"}, {"method": "r²SCAN", "program": "VASP 6.6.1", "values": {"volume": 11.55, "a": 4.664, "c": 3.186}, "minus_measured": {"volume": -0.13, "a": -0.032, "c": 0.007}, "volume_above_measured_percent": -1.2, "magnetic_order": "antiferromagnetic"}, {"method": "r²SCAN", "program": "ABINIT 10.8.3", "values": {"volume": 11.58, "a": 4.667, "c": 3.189}, "minus_measured": {"volume": -0.1, "a": -0.029, "c": 0.01}, "volume_above_measured_percent": -0.9, "magnetic_order": "antiferromagnetic, undecided"}, {"method": "r²SCAN+D3", "program": "our DFT code", "caution": "Some of these results are doubtful; see the notes after them.", "values": {"volume": 11.46, "a": 4.65, "c": 3.181}, "minus_measured": {"volume": -0.22, "a": -0.046, "c": 0.002}, "volume_above_measured_percent": -1.9, "magnetic_order": "antiferromagnetic", "vCPU_hours": 0.28, "longest_run": "Our DFT code, r²SCAN+D3 relaxation (6 atoms, 175 k-points, spin-polarised, 6 steps): 24 s on 4 vCPUs (AMD EPYC)"}, {"method": "r²SCAN+D4", "program": "our DFT code", "values": {"volume": 11.48, "a": 4.652, "c": 3.182}, "minus_measured": {"volume": -0.2, "a": -0.044, "c": 0.003}, "volume_above_measured_percent": -1.8, "magnetic_order": "antiferromagnetic", "vCPU_hours": 0.28, "longest_run": "Our DFT code, r²SCAN+D4 relaxation (6 atoms, 175 k-points, spin-polarised, 6 steps): 24 s on 4 vCPUs (AMD EPYC)"}, {"method": "r²SCAN+rVV10", "program": "our DFT code", "values": {"volume": 11.41, "a": 4.639, "c": 3.181}, "minus_measured": {"volume": -0.27, "a": -0.057, "c": 0.002}, "volume_above_measured_percent": -2.3, "magnetic_order": "antiferromagnetic", "vCPU_hours": 0.41, "longest_run": "Our DFT code, r²SCAN+rVV10 relaxation (6 atoms, 175 k-points, spin-polarised, 6 steps): 34 s on 4 vCPUs (AMD EPYC)"}, {"method": "r²SCAN-L", "program": "VASP 6.6.1", "values": {"volume": 11.7, "a": 4.667, "c": 3.222}, "minus_measured": {"volume": 0.02, "a": -0.029, "c": 0.043}, "volume_above_measured_percent": 0.1, "magnetic_order": "antiferromagnetic"}], "functionals with a Hubbard U": [{"method": "PBE+U", "program": "our DFT code", "values": {"volume": 12.27, "a": 4.779, "c": 3.223}, "minus_measured": {"volume": 0.59, "a": 0.083, "c": 0.044}, "volume_above_measured_percent": 5.0, "magnetic_order": "antiferromagnetic", "vCPU_hours": 0.22, "longest_run": "Our DFT code, PBE+U search for the lowest filling of the orbitals (6 atoms, 45 k-points, spin-polarised, light settings): 28 s on 4 vCPUs (AMD EPYC)"}, {"method": "r²SCAN+U", "program": "our DFT code", "values": {"volume": 11.69, "a": 4.689, "c": 3.189}, "minus_measured": {"volume": 0.01, "a": -0.007, "c": 0.01}, "volume_above_measured_percent": 0.0, "magnetic_order": "antiferromagnetic", "vCPU_hours": 0.4, "longest_run": "Our DFT code, r²SCAN+U relaxation (6 atoms, 512 k-points, spin-polarised, 4 steps): 27 s on 16 vCPUs (AMD EPYC)"}, {"method": "r²SCAN+U, at 300 K with vibrations", "program": "Our DFT code; the learned potential PET-OMat", "structure_from": "r²SCAN+U", "calculation": "quasi-harmonic phonons", "magnetic_order_of_its_ground_state": "antiferromagnetic", "notes": ["Learned potentials only chose its wavevectors and screened its stability."], "values": {"volume": 11.82}, "details": {"volume": "and 11.69 without them"}, "minus_measured": {"volume": 0.14}, "vCPU_hours": 18, "longest_run": "Our DFT code, r²SCAN+U single point (36 atoms, 30 k-points, spin-polarised): 5.2 min on 16 vCPUs (Intel Xeon)"}], "hybrid functionals": [{"method": "B3LYP", "program": "our DFT code", "values": {"volume": 12.04, "a": 4.744, "c": 3.21}, "minus_measured": {"volume": 0.36, "a": 0.048, "c": 0.031}, "volume_above_measured_percent": 3.1, "magnetic_order": "antiferromagnetic", "vCPU_hours": 0.83, "longest_run": "Our DFT code, B3LYP single point with band energies (6 atoms, 108 k-points, bands at 4 k-points, spin-polarised): 34 s on 16 vCPUs (AMD EPYC)"}, {"method": "HSE06", "program": "our DFT code", "values": {"volume": 11.8, "a": 4.714, "c": 3.187}, "minus_measured": {"volume": 0.12, "a": 0.018, "c": 0.008}, "volume_above_measured_percent": 1.0, "magnetic_order": "antiferromagnetic", "vCPU_hours": 1.7, "longest_run": "Our DFT code, HSE06 relaxation (6 atoms, 64 k-points, spin-polarised, 5 steps): 73 s on 16 vCPUs (Intel Xeon)"}, {"method": "HSE06+D3", "program": "our DFT code", "caution": "Some of these results are doubtful; see the notes after them.", "values": {"volume": 11.6, "a": 4.68, "c": 3.178}, "minus_measured": {"volume": -0.08, "a": -0.016, "c": -0.001}, "volume_above_measured_percent": -0.7, "magnetic_order": "antiferromagnetic", "vCPU_hours": 1.9, "longest_run": "Our DFT code, HSE06+D3 relaxation (6 atoms, 64 k-points, spin-polarised, 5 steps): 3.0 min on 16 vCPUs (AMD EPYC)"}, {"method": "HSEsol", "program": "our DFT code", "values": {"volume": 11.35, "a": 4.649, "c": 3.15}, "minus_measured": {"volume": -0.33, "a": -0.047, "c": -0.029}, "volume_above_measured_percent": -2.9, "magnetic_order": "antiferromagnetic", "vCPU_hours": 1.3, "longest_run": "Our DFT code, HSEsol relaxation (6 atoms, 64 k-points, spin-polarised, 5 steps): 79 s on 16 vCPUs (Intel Xeon)"}, {"method": "PBE0", "program": "our DFT code", "values": {"volume": 11.79, "a": 4.712, "c": 3.185}, "minus_measured": {"volume": 0.11, "a": 0.016, "c": 0.006}, "volume_above_measured_percent": 0.9, "magnetic_order": "antiferromagnetic", "vCPU_hours": 0.8, "longest_run": "Our DFT code, PBE0 single point with band energies (6 atoms, 175 k-points, bands at 5 k-points, spin-polarised): 40 s on 16 vCPUs (AMD EPYC)"}, {"method": "r²SCAN0", "program": "our DFT code", "values": {"volume": 11.49, "a": 4.665, "c": 3.168}, "minus_measured": {"volume": -0.19, "a": -0.031, "c": -0.011}, "volume_above_measured_percent": -1.7, "magnetic_order": "antiferromagnetic", "vCPU_hours": 0.69, "longest_run": "Our DFT code, r²SCAN0 single point (6 atoms, 64 k-points, spin-polarised): 23 s on 16 vCPUs (AMD EPYC)"}, {"method": "r²SCANh", "program": "our DFT code", "values": {"volume": 11.52, "a": 4.665, "c": 3.178}, "minus_measured": {"volume": -0.16, "a": -0.031, "c": -0.001}, "volume_above_measured_percent": -1.4, "magnetic_order": "antiferromagnetic", "vCPU_hours": 0.64, "longest_run": "Our DFT code, r²SCANh single point with band energies (6 atoms, 175 k-points, bands at 6 k-points, spin-polarised): 24 s on 16 vCPUs (Intel Xeon)"}]}, "without_a_value": [{"methods": ["SCAN in VASP"], "why": "Our set-up doesn't run it."}, {"methods": ["OFR2 in VASP"], "why": "It gave no result. The electrons settled in another state when the bands were calculated."}, {"methods": ["AFQMC on the volume"], "why": "Our set-up doesn't run it: As it's set up here, AFQMC walks closed shells at one k-point, so it takes only an insulator without moments, and this crystal isn't one."}], "notes_on_the_results": {"notes_on_several_methods": [{"methods": ["PBE+D3", "revPBE+D3", "r²SCAN+D3", "HSE06+D3"], "note": "D3's coefficients change steeply with this crystal's size, which may have given it a false cell, energy, modulus or magnetic order."}]}}